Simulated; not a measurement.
{"formula": "KMnF3", "space_group": "Pm-3m", "property": "cell", "units": {"volume": "Å³ per atom", "a": "Å"}, "notes": ["The measured volume is a single paper's, mostly at room temperature, and other papers' can differ from it by 1 or 2%.", "A calculated cell leaves out zero-point and thermal expansion, unless its method names them.", "The starting structure is a measured one from the Crystallography Open Database, with 5 atoms in the primitive cell.", "The ground states with a U are in r²SCAN+U (U = 1.7 eV on Mn) and PBE+U (U = 3.9 eV on Mn).", "Each ground state has the lowest of a few collinear magnetic orders, which needn't be the real crystal's.", "A method without structure_from relaxed the crystal itself. Its time sums all of its runs on this crystal, with any search of magnetic orders. A method with structure_from starts from that ground state, whose runs its time leaves out, and so does one with relaxed_again_from, which then relaxes the crystal by its own method. Runs on elements and free atoms, which many crystals share, are mostly left out too. Machines differ, so like runs' times can differ severalfold. K-points are counted before symmetry."], "measured": [{"quantity": "volume", "value": 14.7, "conditions": "at 298 K", "source": "Ivanov et al., Acta Crystallographica B, 2004; COD 2102562"}, {"quantity": "a", "value": 4.189, "conditions": "at 298 K", "source": "Ivanov et al., Acta Crystallographica B, 2004; COD 2102562"}], "calculated": {"the local density approximation": [{"method": "LDA", "program": "our DFT code", "values": {"volume": 13.56, "a": 4.078}, "minus_measured": {"volume": -1.14, "a": -0.111}, "volume_above_measured_percent": -7.7, "magnetic_order": "antiferromagnetic", "vCPU_hours": 0.067, "longest_run": "Our DFT code, LDA single point with band energies (10 atoms, 7×7×7 k-mesh, bands at 33 k-points, spin-polarised): 7 s on 4 vCPUs (AMD EPYC)"}], "GGAs": [{"method": "AM05", "program": "VASP 6.6.1", "values": {"volume": 14.74, "a": 4.193}, "minus_measured": {"volume": 0.04, "a": 0.004}, "volume_above_measured_percent": 0.3, "magnetic_order": "antiferromagnetic"}, {"method": "BLYP", "program": "our DFT code", "values": {"volume": 15.75, "a": 4.286}, "minus_measured": {"volume": 1.05, "a": 0.097}, "volume_above_measured_percent": 7.1, "magnetic_order": "antiferromagnetic", "vCPU_hours": 0.059, "longest_run": "Our DFT code, BLYP single point with band energies (10 atoms, 6×6×6 k-mesh, bands at 32 k-points, spin-polarised): 8 s on 4 vCPUs (AMD EPYC)"}, {"method": "PBE", "program": "our DFT code", "values": {"volume": 15.38, "a": 4.252}, "minus_measured": {"volume": 0.68, "a": 0.063}, "volume_above_measured_percent": 4.6, "magnetic_order": "antiferromagnetic", "vCPU_hours": 0.053, "longest_run": "Our DFT code, PBE single point with band energies (10 atoms, 6×6×6 k-mesh, bands at 32 k-points, spin-polarised): 7 s on 4 vCPUs (AMD EPYC)"}, {"method": "PBEsol", "program": "our DFT code", "values": {"volume": 14.43, "a": 4.163}, "minus_measured": {"volume": -0.27, "a": -0.026}, "volume_above_measured_percent": -1.8, "magnetic_order": "antiferromagnetic", "vCPU_hours": 0.059, "longest_run": "Our DFT code, PBEsol single point with band energies (10 atoms, 7×7×7 k-mesh, bands at 33 k-points, spin-polarised): 7 s on 4 vCPUs (AMD EPYC)"}, {"method": "revPBE", "program": "our DFT code", "values": {"volume": 16.11, "a": 4.318}, "minus_measured": {"volume": 1.41, "a": 0.129}, "volume_above_measured_percent": 9.6, "magnetic_order": "antiferromagnetic", "vCPU_hours": 0.052, "longest_run": "Our DFT code, revPBE single point with band energies (10 atoms, 6×6×6 k-mesh, bands at 32 k-points, spin-polarised): 7 s on 4 vCPUs (AMD EPYC)"}, {"method": "RPBE", "program": "our DFT code", "values": {"volume": 16.3, "a": 4.336}, "minus_measured": {"volume": 1.6, "a": 0.147}, "volume_above_measured_percent": 10.9, "magnetic_order": "antiferromagnetic", "vCPU_hours": 0.059, "longest_run": "Our DFT code, RPBE single point with band energies (10 atoms, 6×6×6 k-mesh, bands at 32 k-points, spin-polarised): 7 s on 4 vCPUs (AMD EPYC)"}], "GGAs with dispersion forces": [{"method": "BEEF-vdW", "program": "VASP 6.6.1", "values": {"volume": 15.9, "a": 4.3}, "minus_measured": {"volume": 1.2, "a": 0.111}, "volume_above_measured_percent": 8.2, "magnetic_order": "antiferromagnetic"}, {"method": "optB86b-vdW", "program": "VASP 6.6.1", "values": {"volume": 14.83, "a": 4.201}, "minus_measured": {"volume": 0.13, "a": 0.012}, "volume_above_measured_percent": 0.9, "magnetic_order": "antiferromagnetic"}, {"method": "optB88-vdW", "program": "VASP 6.6.1", "values": {"volume": 14.76, "a": 4.194}, "minus_measured": {"volume": 0.06, "a": 0.005}, "volume_above_measured_percent": 0.4, "magnetic_order": "antiferromagnetic"}, {"method": "PBE+D3", "program": "our DFT code", "values": {"volume": 15.09, "a": 4.225}, "minus_measured": {"volume": 0.39, "a": 0.036}, "volume_above_measured_percent": 2.6, "magnetic_order": "antiferromagnetic", "vCPU_hours": 0.056, "longest_run": "Our DFT code, PBE+D3 single point with band energies (10 atoms, 7×7×7 k-mesh, bands at 33 k-points, spin-polarised): 7 s on 4 vCPUs (AMD EPYC)"}, {"method": "rev-vdW-DF2", "program": "VASP 6.6.1", "values": {"volume": 14.74, "a": 4.193}, "minus_measured": {"volume": 0.04, "a": 0.004}, "volume_above_measured_percent": 0.3, "magnetic_order": "antiferromagnetic"}, {"method": "revPBE+D3", "program": "our DFT code", "values": {"volume": 15.51, "a": 4.265}, "minus_measured": {"volume": 0.81, "a": 0.076}, "volume_above_measured_percent": 5.5, "magnetic_order": "antiferromagnetic", "vCPU_hours": 0.057, "longest_run": "Our DFT code, revPBE+D3 single point with band energies (10 atoms, 6×6×6 k-mesh, bands at 32 k-points, spin-polarised): 8 s on 4 vCPUs (AMD EPYC)"}, {"method": "rVV10", "program": "VASP 6.6.1", "values": {"volume": 14.87, "a": 4.205}, "minus_measured": {"volume": 0.17, "a": 0.016}, "volume_above_measured_percent": 1.1, "magnetic_order": "antiferromagnetic"}, {"method": "vdW-DF-cx", "program": "VASP 6.6.1", "values": {"volume": 14.72, "a": 4.191}, "minus_measured": {"volume": 0.02, "a": 0.002}, "volume_above_measured_percent": 0.1, "magnetic_order": "antiferromagnetic"}, {"method": "vdW-DF2", "program": "VASP 6.6.1", "values": {"volume": 15.61, "a": 4.274}, "minus_measured": {"volume": 0.91, "a": 0.085}, "volume_above_measured_percent": 6.2, "magnetic_order": "antiferromagnetic"}, {"method": "vdW-DF3-opt2", "program": "VASP 6.6.1", "values": {"volume": 14.61, "a": 4.18}, "minus_measured": {"volume": -0.09, "a": -0.009}, "volume_above_measured_percent": -0.6, "magnetic_order": "antiferromagnetic"}], "meta-GGAs": [{"method": "LAK", "program": "VASP 6.6.1", "values": {"volume": 14.73, "a": 4.192}, "minus_measured": {"volume": 0.03, "a": 0.003}, "volume_above_measured_percent": 0.2, "magnetic_order": "antiferromagnetic"}, {"method": "MS2", "program": "VASP 6.6.1", "values": {"volume": 14.73, "a": 4.192}, "minus_measured": {"volume": 0.03, "a": 0.003}, "volume_above_measured_percent": 0.2, "magnetic_order": "antiferromagnetic"}, {"method": "revTPSS", "program": "VASP 6.6.1", "values": {"volume": 14.87, "a": 4.205}, "minus_measured": {"volume": 0.17, "a": 0.016}, "volume_above_measured_percent": 1.1, "magnetic_order": "antiferromagnetic"}, {"method": "r²SCAN", "program": "our DFT code", "values": {"volume": 14.67, "a": 4.186}, "minus_measured": {"volume": -0.03, "a": -0.003}, "volume_above_measured_percent": -0.2, "magnetic_order": "antiferromagnetic", "vCPU_hours": 0.13, "longest_run": "Our DFT code, r²SCAN single point (10 atoms, 64 k-points, spin-polarised, light settings): 20 s on 4 vCPUs (Intel Xeon)"}, {"method": "r²SCAN", "program": "VASP 6.6.1", "values": {"volume": 14.65, "a": 4.184}, "minus_measured": {"volume": -0.05, "a": -0.005}, "volume_above_measured_percent": -0.3, "magnetic_order": "antiferromagnetic"}, {"method": "r²SCAN+D3", "program": "our DFT code", "values": {"volume": 14.54, "a": 4.174}, "minus_measured": {"volume": -0.16, "a": -0.015}, "volume_above_measured_percent": -1.1, "magnetic_order": "antiferromagnetic", "vCPU_hours": 0.068, "longest_run": "Our DFT code, r²SCAN+D3 single point with band energies (10 atoms, 7×7×7 k-mesh, bands at 33 k-points, spin-polarised): 9 s on 4 vCPUs (AMD EPYC)"}, {"method": "r²SCAN+D4", "program": "our DFT code", "values": {"volume": 14.6, "a": 4.179}, "minus_measured": {"volume": -0.1, "a": -0.01}, "volume_above_measured_percent": -0.7, "magnetic_order": "antiferromagnetic", "vCPU_hours": 0.13, "longest_run": "Our DFT code, r²SCAN+D4 single point (10 atoms, 4×4×4 k-mesh, spin-polarised, light settings): 20 s on 4 vCPUs (Intel Xeon)"}, {"method": "r²SCAN+rVV10", "program": "our DFT code", "values": {"volume": 14.47, "a": 4.167}, "minus_measured": {"volume": -0.23, "a": -0.022}, "volume_above_measured_percent": -1.6, "magnetic_order": "antiferromagnetic", "vCPU_hours": 0.084, "longest_run": "Our DFT code, r²SCAN+rVV10 single point with band energies (10 atoms, 7×7×7 k-mesh, bands at 12 k-points, spin-polarised): 7 s on 4 vCPUs (AMD EPYC)"}, {"method": "SCAN", "program": "VASP 6.6.1", "values": {"volume": 14.49, "a": 4.169}, "minus_measured": {"volume": -0.21, "a": -0.02}, "volume_above_measured_percent": -1.4, "magnetic_order": "antiferromagnetic"}], "functionals with a Hubbard U": [{"method": "PBE+U", "program": "our DFT code", "values": {"volume": 15.66, "a": 4.278}, "minus_measured": {"volume": 0.96, "a": 0.089}, "volume_above_measured_percent": 6.5, "magnetic_order": "antiferromagnetic", "vCPU_hours": 0.059, "longest_run": "Our DFT code, PBE+U single point with band energies (10 atoms, 6×6×6 k-mesh, bands at 32 k-points, spin-polarised): 7 s on 4 vCPUs (AMD EPYC)"}, {"method": "r²SCAN+U", "program": "our DFT code", "values": {"volume": 14.78, "a": 4.197}, "minus_measured": {"volume": 0.08, "a": 0.008}, "volume_above_measured_percent": 0.6, "magnetic_order": "antiferromagnetic", "vCPU_hours": 0.067, "longest_run": "Our DFT code, r²SCAN+U single point with band energies (10 atoms, 7×7×7 k-mesh, bands at 33 k-points, spin-polarised): 9 s on 4 vCPUs (AMD EPYC)"}], "hybrid functionals": [{"method": "B3LYP", "program": "our DFT code", "values": {"volume": 15.17, "a": 4.233}, "minus_measured": {"volume": 0.47, "a": 0.044}, "volume_above_measured_percent": 3.2, "magnetic_order": "antiferromagnetic", "vCPU_hours": 0.58, "longest_run": "Our DFT code, B3LYP single point (10 atoms, 3×3×3 k-mesh, spin-polarised): 23 s on 16 vCPUs (Intel Xeon)"}, {"method": "HSE06", "program": "our DFT code", "values": {"volume": 14.91, "a": 4.209}, "minus_measured": {"volume": 0.21, "a": 0.02}, "volume_above_measured_percent": 1.4, "magnetic_order": "antiferromagnetic", "vCPU_hours": 0.79, "longest_run": "Our DFT code, HSE06 relaxation (5 atoms, 54 k-points, spin-polarised, 4 steps): 50 s on 16 vCPUs (Intel Xeon)"}, {"method": "HSE06+D3", "program": "our DFT code", "values": {"volume": 14.55, "a": 4.175}, "minus_measured": {"volume": -0.15, "a": -0.014}, "volume_above_measured_percent": -1.0, "magnetic_order": "antiferromagnetic", "vCPU_hours": 0.57, "longest_run": "Our DFT code, HSE06+D3 single point (10 atoms, 3×3×3 k-mesh, spin-polarised): 39 s on 16 vCPUs (AMD EPYC)"}, {"method": "HSEsol", "program": "our DFT code", "values": {"volume": 14.34, "a": 4.154}, "minus_measured": {"volume": -0.36, "a": -0.035}, "volume_above_measured_percent": -2.5, "magnetic_order": "antiferromagnetic", "vCPU_hours": 1.6, "longest_run": "Our DFT code, HSEsol relaxation (10 atoms, 3×3×3 k-mesh, spin-polarised, 4 steps): 3.5 min on 16 vCPUs (Intel Xeon)"}, {"method": "PBE0", "program": "our DFT code", "values": {"volume": 14.9, "a": 4.208}, "minus_measured": {"volume": 0.2, "a": 0.019}, "volume_above_measured_percent": 1.4, "magnetic_order": "antiferromagnetic", "vCPU_hours": 0.82, "longest_run": "Our DFT code, PBE0 single point (10 atoms, 3×3×3 k-mesh, spin-polarised): 67 s on 16 vCPUs (Intel Xeon)"}, {"method": "r²SCAN0", "program": "our DFT code", "values": {"volume": 14.45, "a": 4.165}, "minus_measured": {"volume": -0.25, "a": -0.024}, "volume_above_measured_percent": -1.7, "magnetic_order": "antiferromagnetic", "vCPU_hours": 0.62, "longest_run": "Our DFT code, r²SCAN0 single point (10 atoms, 3×3×3 k-mesh, spin-polarised): 31 s on 16 vCPUs (AMD EPYC)"}, {"method": "r²SCANh", "program": "our DFT code", "values": {"volume": 14.53, "a": 4.172}, "minus_measured": {"volume": -0.17, "a": -0.017}, "volume_above_measured_percent": -1.2, "magnetic_order": "antiferromagnetic", "vCPU_hours": 0.61, "longest_run": "Our DFT code, r²SCANh relaxation (10 atoms, 3×3×3 k-mesh, spin-polarised, 4 steps): 35 s on 16 vCPUs (Intel Xeon)"}]}, "without_a_value": [{"methods": ["OFR2 in VASP"], "why": "Our set-up doesn't run it."}, {"methods": ["AFQMC on the volume"], "why": "Our set-up doesn't run it: As it's set up here, AFQMC walks closed shells at one k-point, so it takes only an insulator without moments, and this crystal isn't one."}]}